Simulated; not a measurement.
{"formula": "Cr", "space_group": "Im-3m", "property": "cell", "units": {"volume": "Å³ per atom", "a": "Å"}, "notes": ["The measured volume is a single paper's, mostly at room temperature, and other papers' can differ from it by 1 or 2%.", "A calculated cell leaves out zero-point and thermal expansion, unless its method names them.", "The starting structure is a measured one from the Crystallography Open Database, with 1 atom in the primitive cell.", "Each ground state has the lowest of a few collinear magnetic orders, which needn't be the real crystal's.", "A method without structure_from relaxed the crystal itself. Its time sums all of its runs on this crystal, with any search of magnetic orders. A method with structure_from starts from that ground state, whose runs its time leaves out, and so does one with relaxed_again_from, which then relaxes the crystal by its own method. Runs on elements and free atoms, which many crystals share, are mostly left out too. Machines differ, so like runs' times can differ severalfold. K-points are counted before symmetry."], "measured": [{"quantity": "volume", "value": 11.99, "conditions": "at an unlisted temperature", "source": "National Bureau of Standards (U.S.), Circular 539, 5, 1955; COD 5000220"}, {"quantity": "a", "value": 2.884, "conditions": "at an unlisted temperature", "source": "National Bureau of Standards (U.S.), Circular 539, 5, 1955; COD 5000220"}], "calculated": {"the local density approximation": [{"method": "LDA", "program": "our DFT code", "values": {"volume": 10.84, "a": 2.788}, "minus_measured": {"volume": -1.15, "a": -0.096}, "volume_above_measured_percent": -9.6, "magnetic_order": "none", "vCPU_hours": 0.068, "longest_run": "Our DFT code, LDA relaxation (2 atoms, 3,456 k-points, spin-polarised, 6 steps): 8 s on 4 vCPUs (AMD EPYC)"}], "GGAs": [{"method": "AM05", "program": "VASP 6.6.1", "values": {"volume": 11.11, "a": 2.811}, "minus_measured": {"volume": -0.88, "a": -0.073}, "volume_above_measured_percent": -7.4, "magnetic_order": "none"}, {"method": "BLYP", "program": "our DFT code", "values": {"volume": 12.23, "a": 2.903}, "minus_measured": {"volume": 0.24, "a": 0.019}, "volume_above_measured_percent": 2.0, "magnetic_order": "antiferromagnetic", "vCPU_hours": 0.11, "longest_run": "Our DFT code, BLYP relaxation (2 atoms, 3,456 k-points, spin-polarised, 5 steps): 16 s on 4 vCPUs (Intel Xeon)"}, {"method": "PBE", "program": "our DFT code", "values": {"volume": 11.77, "a": 2.866}, "minus_measured": {"volume": -0.22, "a": -0.018}, "volume_above_measured_percent": -1.9, "magnetic_order": "antiferromagnetic", "vCPU_hours": 0.099, "longest_run": "Our DFT code, PBE single point (4 atoms, 2,000 k-points, spin-polarised, light settings): 9 s on 4 vCPUs (AMD EPYC)"}, {"method": "PBEsol", "program": "our DFT code", "values": {"volume": 11.14, "a": 2.814}, "minus_measured": {"volume": -0.85, "a": -0.07}, "volume_above_measured_percent": -7.1, "magnetic_order": "none", "vCPU_hours": 0.099, "longest_run": "Our DFT code, PBEsol single point (4 atoms, 2,000 k-points, spin-polarised, light settings): 12 s on 4 vCPUs (Intel Xeon)"}, {"method": "revPBE", "program": "our DFT code", "values": {"volume": 12.11, "a": 2.894}, "minus_measured": {"volume": 0.12, "a": 0.01}, "volume_above_measured_percent": 1.0, "magnetic_order": "antiferromagnetic", "vCPU_hours": 0.09, "longest_run": "Our DFT code, revPBE single point (4 atoms, 2,000 k-points, spin-polarised, light settings): 14 s on 4 vCPUs (Intel Xeon)"}, {"method": "RPBE", "program": "our DFT code", "values": {"volume": 12.27, "a": 2.906}, "minus_measured": {"volume": 0.28, "a": 0.022}, "volume_above_measured_percent": 2.3, "magnetic_order": "antiferromagnetic", "vCPU_hours": 0.091, "longest_run": "Our DFT code, RPBE relaxation (2 atoms, 8,788 k-points, spin-polarised, 5 steps): 12 s on 4 vCPUs (Intel Xeon)"}], "GGAs with dispersion forces": [{"method": "BEEF-vdW", "program": "VASP 6.6.1", "values": {"volume": 12.05, "a": 2.889}, "minus_measured": {"volume": 0.06, "a": 0.005}, "volume_above_measured_percent": 0.5, "magnetic_order": "antiferromagnetic"}, {"method": "optB86b-vdW", "program": "VASP 6.6.1", "values": {"volume": 11.44, "a": 2.839}, "minus_measured": {"volume": -0.55, "a": -0.045}, "volume_above_measured_percent": -4.6, "magnetic_order": "antiferromagnetic"}, {"method": "optB88-vdW", "program": "VASP 6.6.1", "values": {"volume": 11.65, "a": 2.856}, "minus_measured": {"volume": -0.34, "a": -0.028}, "volume_above_measured_percent": -2.9, "magnetic_order": "antiferromagnetic"}, {"method": "PBE+D3", "program": "our DFT code", "values": {"volume": 11.36, "a": 2.832}, "minus_measured": {"volume": -0.63, "a": -0.052}, "volume_above_measured_percent": -5.3, "magnetic_order": "antiferromagnetic", "vCPU_hours": 0.1, "longest_run": "Our DFT code, PBE+D3 single point (2 atoms, 2,916 k-points, spin-polarised, light settings): 10 s on 4 vCPUs (AMD EPYC)"}, {"method": "rev-vdW-DF2", "program": "VASP 6.6.1", "values": {"volume": 11.45, "a": 2.84}, "minus_measured": {"volume": -0.54, "a": -0.044}, "volume_above_measured_percent": -4.5, "magnetic_order": "antiferromagnetic, undecided"}, {"method": "revPBE+D3", "program": "our DFT code", "values": {"volume": 11.24, "a": 2.823}, "minus_measured": {"volume": -0.75, "a": -0.061}, "volume_above_measured_percent": -6.2, "magnetic_order": "antiferromagnetic", "vCPU_hours": 0.11, "longest_run": "Our DFT code, revPBE+D3 relaxation (2 atoms, 10,976 k-points, spin-polarised, 4 steps): 14 s on 4 vCPUs (AMD EPYC)"}, {"method": "rVV10", "program": "VASP 6.6.1", "values": {"volume": 11.82, "a": 2.87}, "minus_measured": {"volume": -0.17, "a": -0.014}, "volume_above_measured_percent": -1.4, "magnetic_order": "antiferromagnetic, undecided"}, {"method": "vdW-DF-cx", "program": "VASP 6.6.1", "values": {"volume": 11.29, "a": 2.826}, "minus_measured": {"volume": -0.7, "a": -0.058}, "volume_above_measured_percent": -5.9, "magnetic_order": "antiferromagnetic, undecided"}, {"method": "vdW-DF2", "program": "VASP 6.6.1", "values": {"volume": 12.43, "a": 2.918}, "minus_measured": {"volume": 0.44, "a": 0.034}, "volume_above_measured_percent": 3.6, "magnetic_order": "antiferromagnetic"}, {"method": "vdW-DF3-opt2", "program": "VASP 6.6.1", "values": {"volume": 11.4, "a": 2.836}, "minus_measured": {"volume": -0.59, "a": -0.048}, "volume_above_measured_percent": -4.9, "magnetic_order": "antiferromagnetic, undecided"}], "meta-GGAs": [{"method": "LAK", "program": "VASP 6.6.1", "values": {"volume": 13.78, "a": 3.021}, "minus_measured": {"volume": 1.79, "a": 0.137}, "volume_above_measured_percent": 14.9, "magnetic_order": "antiferromagnetic"}, {"method": "MS2", "program": "VASP 6.6.1", "notes": ["In our tests on magnetic metals, MS2's runs in VASP on one structure settled in states up to 0.17 eV per atom apart."], "values": {"volume": 12.13, "a": 2.895}, "minus_measured": {"volume": 0.14, "a": 0.011}, "volume_above_measured_percent": 1.2, "magnetic_order": "antiferromagnetic"}, {"method": "OFR2", "program": "VASP 6.6.1", "values": {"volume": 11.73, "a": 2.863}, "minus_measured": {"volume": -0.26, "a": -0.021}, "volume_above_measured_percent": -2.2, "magnetic_order": "antiferromagnetic"}, {"method": "revTPSS", "program": "VASP 6.6.1", "values": {"volume": 11.52, "a": 2.846}, "minus_measured": {"volume": -0.47, "a": -0.038}, "volume_above_measured_percent": -3.9, "magnetic_order": "antiferromagnetic"}, {"method": "r²SCAN", "program": "our DFT code", "values": {"volume": 12.99, "a": 2.961}, "minus_measured": {"volume": 1.0, "a": 0.077}, "volume_above_measured_percent": 8.3, "magnetic_order": "antiferromagnetic", "vCPU_hours": 0.34, "longest_run": "Our DFT code, r²SCAN single point (2 atoms, 2,916 k-points, spin-polarised, light settings): 43 s on 4 vCPUs (AMD EPYC)"}, {"method": "r²SCAN", "program": "VASP 6.6.1", "values": {"volume": 13.0, "a": 2.963}, "minus_measured": {"volume": 1.01, "a": 0.079}, "volume_above_measured_percent": 8.4, "magnetic_order": "antiferromagnetic"}, {"method": "r²SCAN+D3", "program": "our DFT code", "values": {"volume": 12.68, "a": 2.938}, "minus_measured": {"volume": 0.69, "a": 0.054}, "volume_above_measured_percent": 5.7, "magnetic_order": "antiferromagnetic", "vCPU_hours": 0.22, "longest_run": "Our DFT code, r²SCAN+D3 single point (4 atoms, 2,000 k-points, spin-polarised, light settings): 33 s on 4 vCPUs (Intel Xeon)"}, {"method": "r²SCAN+D4", "program": "our DFT code", "values": {"volume": 12.81, "a": 2.948}, "minus_measured": {"volume": 0.82, "a": 0.064}, "volume_above_measured_percent": 6.8, "magnetic_order": "antiferromagnetic", "vCPU_hours": 0.2, "longest_run": "Our DFT code, r²SCAN+D4 single point (4 atoms, 2,000 k-points, spin-polarised, light settings): 29 s on 4 vCPUs (Intel Xeon)"}, {"method": "r²SCAN+rVV10", "program": "our DFT code", "values": {"volume": 12.78, "a": 2.945}, "minus_measured": {"volume": 0.79, "a": 0.061}, "volume_above_measured_percent": 6.5, "magnetic_order": "antiferromagnetic", "vCPU_hours": 0.23, "longest_run": "Our DFT code, r²SCAN+rVV10 single point with band energies (2 atoms, 8,788 k-points, bands at 891 k-points, spin-polarised): 22 s on 4 vCPUs (Intel Xeon)"}, {"method": "SCAN", "program": "VASP 6.6.1", "values": {"volume": 12.52, "a": 2.925}, "minus_measured": {"volume": 0.53, "a": 0.041}, "volume_above_measured_percent": 4.4, "magnetic_order": "antiferromagnetic"}, {"method": "r²SCAN, at 300 K with vibrations", "program": "Our DFT code; the learned potential PET-OMat", "structure_from": "r²SCAN", "calculation": "quasi-harmonic phonons", "magnetic_order_of_its_ground_state": "antiferromagnetic", "notes": ["Learned potentials only chose its wavevectors and screened its stability."], "values": {"volume": 13.16}, "details": {"volume": "and 12.99 without them"}, "minus_measured": {"volume": 1.17}, "vCPU_hours": 8.2, "longest_run": "Our DFT code, r²SCAN single point (4 atoms, 8×8×8 k-mesh, spin-polarised): 1.9 min on 4 vCPUs (Intel Xeon)"}], "hybrid functionals": [{"method": "B3LYP", "program": "our DFT code", "values": {"volume": 14.28, "a": 3.057}, "minus_measured": {"volume": 2.29, "a": 0.173}, "volume_above_measured_percent": 19.1, "magnetic_order": "antiferromagnetic", "vCPU_hours": 3.3, "longest_run": "Our DFT code, B3LYP relaxation (2 atoms, 2,048 k-points, spin-polarised, 5 steps): 6.8 min on 16 vCPUs (Intel Xeon)"}, {"method": "HSE06", "program": "our DFT code", "values": {"volume": 14.31, "a": 3.059}, "minus_measured": {"volume": 2.32, "a": 0.175}, "volume_above_measured_percent": 19.3, "magnetic_order": "antiferromagnetic", "vCPU_hours": 4.2, "longest_run": "Our DFT code, HSE06 relaxation (2 atoms, 2,048 k-points, spin-polarised, 5 steps): 12 min on 16 vCPUs (Intel Xeon)"}, {"method": "HSE06+D3", "program": "our DFT code", "values": {"volume": 13.43, "a": 2.995}, "minus_measured": {"volume": 1.44, "a": 0.111}, "volume_above_measured_percent": 12.0, "magnetic_order": "antiferromagnetic", "vCPU_hours": 1.8, "longest_run": "Our DFT code, HSE06+D3 relaxation (2 atoms, 2,048 k-points, spin-polarised, 5 steps): 4.1 min on 16 vCPUs (AMD EPYC)"}, {"method": "HSEsol", "program": "our DFT code", "values": {"volume": 13.55, "a": 3.004}, "minus_measured": {"volume": 1.56, "a": 0.12}, "volume_above_measured_percent": 13.0, "magnetic_order": "antiferromagnetic", "vCPU_hours": 2.2, "longest_run": "Our DFT code, HSEsol relaxation (2 atoms, 2,048 k-points, spin-polarised, 5 steps): 4.1 min on 16 vCPUs (AMD EPYC)"}, {"method": "PBE0", "program": "our DFT code", "values": {"volume": 14.16, "a": 3.048}, "minus_measured": {"volume": 2.17, "a": 0.164}, "volume_above_measured_percent": 18.1, "magnetic_order": "antiferromagnetic", "vCPU_hours": 5.0, "longest_run": "Our DFT code, PBE0 relaxation (2 atoms, 2,048 k-points, spin-polarised, 5 steps): 8.9 min on 16 vCPUs (Intel Xeon)"}, {"method": "r²SCAN0", "program": "our DFT code", "values": {"volume": 14.59, "a": 3.079}, "minus_measured": {"volume": 2.6, "a": 0.195}, "volume_above_measured_percent": 21.6, "magnetic_order": "antiferromagnetic", "vCPU_hours": 3.3, "longest_run": "Our DFT code, r²SCAN0 relaxation (2 atoms, 2,048 k-points, spin-polarised, 5 steps): 4.7 min on 16 vCPUs (AMD EPYC)"}, {"method": "r²SCANh", "program": "our DFT code", "values": {"volume": 13.81, "a": 3.023}, "minus_measured": {"volume": 1.82, "a": 0.139}, "volume_above_measured_percent": 15.1, "magnetic_order": "antiferromagnetic", "vCPU_hours": 1.9, "longest_run": "Our DFT code, r²SCANh relaxation (2 atoms, 2,048 k-points, spin-polarised, 5 steps): 3.9 min on 16 vCPUs (AMD EPYC)"}]}, "without_a_value": [{"methods": ["PBE+U in our DFT code"], "why": "Our set-up doesn't run it: PBE+U's Hubbard U and elements' energies were fitted to oxides, and don't hold in an alloy."}, {"methods": ["AFQMC on the volume, on r²SCAN in our DFT code"], "why": "Our set-up doesn't run it: As it's set up here, AFQMC walks closed shells at one k-point, so it takes only an insulator without moments, and this crystal isn't one."}]}